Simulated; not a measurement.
{"formula": "PtS2", "space_group": "P-3m1", "property": "formation and cohesive energy", "units": {"formation energy": "eV per atom", "cohesive energy": "eV per atom"}, "notes": ["A measured enthalpy of formation is usually for about 298 K, and from the elements in their standard states. It includes zero-point motion and the heat that the compound and its elements take up from 0 K, which a calculated formation energy leaves out.", "The measured volume is a single paper's, mostly at room temperature, and other papers' can differ from it by 1 or 2%.", "The starting structure is a measured one from the Crystallography Open Database, with 3 atoms in the primitive cell.", "A method without structure_from relaxed the crystal itself. Its time sums all of its runs on this crystal, with any search of magnetic orders. A method with structure_from starts from that ground state, whose runs its time leaves out, and so does one with relaxed_again_from, which then relaxes the crystal by its own method. Runs on elements and free atoms, which many crystals share, are mostly left out too. Machines differ, so like runs' times can differ severalfold. K-points are counted before symmetry."], "caution": "Some of these results are doubtful; see the notes after them.", "measured": [{"quantity": "enthalpy of formation", "value": -0.381, "conditions": "at 298 K, taken here to be of the form with space group P-3m1", "source": "quoted by Shang et al., Physical Review Materials, 2019"}, {"quantity": "cohesive energy", "value": 4.25, "conditions": "as an enthalpy, which we made from the first enthalpy of formation above and the elements' measured enthalpies of atomisation at 298 K", "source": "for the elements, Li, A Compendium of Geochemistry, 2000, Table I-2, mostly from the NBS tables of 1982; Cox et al., CODATA Key Values for Thermodynamics, 1989", "remark": "Vibrations, and the free atoms' spin–orbit coupling, usually put such a value below the cohesive energy that is calculated without them, most of all with light or with heavy elements."}], "calculated": {"learned potentials": [{"method": "MACE-MPA-0 (a learned potential that was trained on PBE), at its own relaxed structure and not DFT's", "program": "UPET 0.3.1; MACE 0.3.16; ASE 3.30", "values": {"formation energy": -0.35}, "minus_measured": {"formation energy": 0.031}, "vCPU_hours": 0.36, "longest_run": "The learned potentials MACE-MPA-0, PET-MAD, PET-OMat and PET-OMATPES, relaxation in each (32 atoms): 1.9 min on 4 vCPUs (AMD EPYC)", "time_is_shared_with": ["PET-MAD", "PET-OMATPES"]}, {"method": "PET-MAD (a learned potential that was trained on r²SCAN), at its own relaxed structure and not DFT's", "program": "UPET 0.3.1; MACE 0.3.16; ASE 3.30", "values": {"formation energy": -0.458}, "minus_measured": {"formation energy": -0.077}, "vCPU_hours": 0.36, "longest_run": "The learned potentials MACE-MPA-0, PET-MAD, PET-OMat and PET-OMATPES, relaxation in each (32 atoms): 1.9 min on 4 vCPUs (AMD EPYC)", "time_is_shared_with": ["PET-OMATPES", "MACE-MPA-0"]}, {"method": "PET-OMATPES (a learned potential that was trained on r²SCAN), at its own relaxed structure and not DFT's", "program": "UPET 0.3.1; MACE 0.3.16; ASE 3.30", "values": {"formation energy": -0.441}, "minus_measured": {"formation energy": -0.06}, "vCPU_hours": 0.36, "longest_run": "The learned potentials MACE-MPA-0, PET-MAD, PET-OMat and PET-OMATPES, relaxation in each (32 atoms): 1.9 min on 4 vCPUs (AMD EPYC)", "time_is_shared_with": ["PET-MAD", "MACE-MPA-0"]}], "the local density approximation": [{"method": "LDA", "program": "our DFT code", "notes": ["Its PAW files were made for PBE, and in tests two programs' LDA formation energies typically differed by 0.01 eV per atom, and by 0.02 in oxides."], "values": {"formation energy": -0.475}, "minus_measured": {"formation energy": -0.094}, "volume_above_measured_percent": -8.6, "vCPU_hours": 0.26, "longest_run": "Our DFT code, LDA relaxation (3 atoms, 4,500 k-points, 7 steps): 2.2 min on 4 vCPUs (Intel Xeon)"}], "GGAs": [{"method": "BLYP", "program": "our DFT code", "caution": "Some of these results are doubtful; see the notes after them.", "values": {"formation energy": -0.365}, "minus_measured": {"formation energy": 0.016}, "volume_above_measured_percent": 127.7, "vCPU_hours": 0.2, "longest_run": "Our DFT code, BLYP relaxation, unconverged (3 atoms, 240 k-points, 31 steps): 75 s on 4 vCPUs (Intel Xeon)"}, {"method": "PBE", "program": "VASP 6.6.1", "caution": "Some of these results are doubtful; see the notes after them.", "values": {"formation energy": -0.371}, "minus_measured": {"formation energy": 0.01}, "volume_above_measured_percent": 32.2}, {"method": "PBE", "program": "our DFT code", "caution": "Some of these results are doubtful; see the notes after them.", "values": {"formation energy": -0.376}, "minus_measured": {"formation energy": 0.005}, "volume_above_measured_percent": 32.3, "vCPU_hours": 0.038, "longest_run": "Our DFT code, PBE relaxation (3 atoms, 384 k-points, 17 steps): 17 s on 4 vCPUs (AMD EPYC)"}, {"method": "PBEsol", "program": "our DFT code", "values": {"formation energy": -0.427}, "minus_measured": {"formation energy": -0.046}, "volume_above_measured_percent": -3.1, "vCPU_hours": 0.077, "longest_run": "Our DFT code, PBEsol relaxation (3 atoms, 384 k-points, 13 steps): 25 s on 4 vCPUs (Intel Xeon)"}, {"method": "PBEsol", "program": "VASP 6.6.1", "values": {"formation energy": -0.423}, "minus_measured": {"formation energy": -0.042}, "volume_above_measured_percent": -2.6}, {"method": "revPBE", "program": "our DFT code", "caution": "Some of these results are doubtful; see the notes after them.", "values": {"formation energy": -0.333}, "minus_measured": {"formation energy": 0.048}, "volume_above_measured_percent": 68.5, "vCPU_hours": 0.12, "longest_run": "Our DFT code, revPBE relaxation (3 atoms, 240 k-points, 26 steps): 77 s on 4 vCPUs (Intel Xeon)"}, {"method": "RPBE", "program": "our DFT code", "caution": "Some of these results are doubtful; see the notes after them.", "values": {"formation energy": -0.327}, "minus_measured": {"formation energy": 0.054}, "volume_above_measured_percent": 53.7, "vCPU_hours": 0.074, "longest_run": "Our DFT code, RPBE relaxation (3 atoms, 240 k-points, 21 steps): 22 s on 4 vCPUs (Intel Xeon)"}], "GGAs with dispersion forces": [{"method": "BEEF-vdW", "program": "VASP 6.6.1", "values": {"formation energy": -0.321}, "minus_measured": {"formation energy": 0.06}, "volume_above_measured_percent": 19.9, "notes_on_the_results": {"notes": ["Its formation energy is from fcc Pt (space group Fm-3m, ferromagnetic in BEEF-vdW, unlike the real metal) and orthorhombic S₈ (space group Fddd)."]}}, {"method": "optB86b-vdW", "program": "VASP 6.6.1", "values": {"formation energy": -0.408}, "minus_measured": {"formation energy": -0.027}, "volume_above_measured_percent": 0.8}, {"method": "optB88-vdW", "program": "VASP 6.6.1", "values": {"formation energy": -0.412}, "minus_measured": {"formation energy": -0.031}, "volume_above_measured_percent": 4.7}, {"method": "PBE+D3", "program": "our DFT code", "values": {"formation energy": -0.393}, "minus_measured": {"formation energy": -0.012}, "volume_above_measured_percent": -4.7, "vCPU_hours": 0.08, "longest_run": "Our DFT code, PBE+D3 relaxation (3 atoms, 4,500 k-points, 5 steps): 20 s on 4 vCPUs (AMD EPYC)"}, {"method": "rev-vdW-DF2", "program": "VASP 6.6.1", "values": {"formation energy": -0.411}, "minus_measured": {"formation energy": -0.03}, "volume_above_measured_percent": 0.7}, {"method": "revPBE+D3", "program": "our DFT code", "values": {"formation energy": -0.408}, "minus_measured": {"formation energy": -0.027}, "volume_above_measured_percent": -9.6, "vCPU_hours": 0.15, "longest_run": "Our DFT code, revPBE+D3 relaxation (3 atoms, 4,500 k-points, 6 steps): 40 s on 4 vCPUs (Intel Xeon)"}, {"method": "rVV10", "program": "VASP 6.6.1", "values": {"formation energy": -0.385}, "minus_measured": {"formation energy": -0.004}, "volume_above_measured_percent": 5.2}, {"method": "vdW-DF-cx", "program": "VASP 6.6.1", "values": {"formation energy": -0.415}, "minus_measured": {"formation energy": -0.034}, "volume_above_measured_percent": -3.1}, {"method": "vdW-DF2", "program": "VASP 6.6.1", "values": {"formation energy": -0.384}, "minus_measured": {"formation energy": -0.003}, "volume_above_measured_percent": 18.0}, {"method": "vdW-DF3-opt2", "program": "VASP 6.6.1", "values": {"formation energy": -0.422}, "minus_measured": {"formation energy": -0.041}, "volume_above_measured_percent": -0.7}, {"method": "BEEF-vdW, with its ensemble's spread", "program": "VASP 6.6.1", "relaxed_again_from": "r²SCAN+rVV10", "uncertainty_of_the_calculation": {"formation energy": 0.07}, "values": {"formation energy": -0.321}, "minus_measured": {"formation energy": 0.06}}], "meta-GGAs": [{"method": "LAK", "program": "VASP 6.6.1", "notes": ["Its formation energy is from fcc Pt (space group Fm-3m, ferromagnetic in LAK, unlike the real metal) and orthorhombic S₈ (space group Fddd)."], "values": {"formation energy": -0.431}, "minus_measured": {"formation energy": -0.05}, "volume_above_measured_percent": 14.6}, {"method": "MS2", "program": "VASP 6.6.1", "values": {"formation energy": -0.354}, "minus_measured": {"formation energy": 0.027}, "volume_above_measured_percent": 17.5}, {"method": "OFR2", "program": "VASP 6.6.1", "notes": ["In our tests this functional took one or more elements, which it isn't run on, to energies that seem too low by over 0.1 eV per atom. A compound could do the same."], "values": {"formation energy": -0.436}, "minus_measured": {"formation energy": -0.055}, "volume_above_measured_percent": 6.2}, {"method": "revTPSS", "program": "VASP 6.6.1", "notes": ["In our tests this functional took one or more elements, which it isn't run on, to energies that seem too low by over 0.1 eV per atom. A compound could do the same."], "caution": "Some of these results are doubtful; see the notes after them.", "values": {"formation energy": -0.292}, "minus_measured": {"formation energy": 0.089}, "volume_above_measured_percent": 39.3}, {"method": "r²SCAN", "program": "our DFT code", "values": {"formation energy": -0.45, "cohesive energy": 4.31}, "minus_measured": {"formation energy": -0.069, "cohesive energy": 0.06}, "volume_above_measured_percent": 12.6, "vCPU_hours": 0.077, "longest_run": "Our DFT code, r²SCAN relaxation (3 atoms, 756 k-points, 5 steps): 24 s on 4 vCPUs (Intel Xeon)"}, {"method": "r²SCAN", "program": "VASP 6.6.1", "values": {"formation energy": -0.454, "cohesive energy": 4.29}, "minus_measured": {"formation energy": -0.073, "cohesive energy": 0.04}, "volume_above_measured_percent": 12.4}, {"method": "r²SCAN", "program": "ABINIT 10.8.3", "values": {"formation energy": -0.435}, "minus_measured": {"formation energy": -0.054}, "volume_above_measured_percent": 12.5}, {"method": "r²SCAN+D3", "program": "our DFT code", "values": {"formation energy": -0.445}, "minus_measured": {"formation energy": -0.064}, "volume_above_measured_percent": 2.2, "vCPU_hours": 0.13, "longest_run": "Our DFT code, r²SCAN+D3 relaxation (3 atoms, 240 k-points, 10 steps): 29 s on 4 vCPUs (Intel Xeon)"}, {"method": "r²SCAN+D4", "program": "our DFT code", "values": {"formation energy": -0.452}, "minus_measured": {"formation energy": -0.071}, "volume_above_measured_percent": 4.5, "vCPU_hours": 0.08, "longest_run": "Our DFT code, r²SCAN+D4 relaxation (3 atoms, 240 k-points, 10 steps): 32 s on 4 vCPUs (Intel Xeon)"}, {"method": "r²SCAN+rVV10", "program": "our DFT code", "values": {"formation energy": -0.444, "cohesive energy": 4.54}, "minus_measured": {"formation energy": -0.063, "cohesive energy": 0.29}, "volume_above_measured_percent": 3.0, "vCPU_hours": 0.17, "longest_run": "Our DFT code, r²SCAN+rVV10 relaxation (3 atoms, 240 k-points, 10 steps): 56 s on 4 vCPUs (Intel Xeon)"}, {"method": "r²SCAN-L", "program": "VASP 6.6.1", "notes": ["In our tests this functional took one or more elements, which it isn't run on, to energies that seem too low by over 0.1 eV per atom. A compound could do the same."], "values": {"formation energy": -0.424}, "minus_measured": {"formation energy": -0.043}, "volume_above_measured_percent": 12.7}, {"method": "SCAN", "program": "VASP 6.6.1", "notes": ["Its formation energy is from fcc Pt (space group Fm-3m, ferromagnetic in SCAN, unlike the real metal) and orthorhombic S₈ (space group Fddd)."], "values": {"formation energy": -0.533}, "minus_measured": {"formation energy": -0.152}, "volume_above_measured_percent": 10.1}, {"method": "r²SCAN+rVV10, corrected for spin–orbit coupling", "program": "our DFT code", "structure_from": "r²SCAN+rVV10", "spin_orbit_shift_from": {"formation energy": "r²SCAN+rVV10+SOC in our DFT code", "cohesive energy": "r²SCAN+rVV10+SOC in our DFT code"}, "values": {"formation energy": -0.447, "cohesive energy": 4.35}, "minus_measured": {"formation energy": -0.066, "cohesive energy": 0.1}, "vCPU_hours": 0.02, "longest_run": "Our DFT code, r²SCAN+rVV10+SOC single point with band energies (3 atoms, 240 k-points, bands at 12 k-points): 18 s on 4 vCPUs (Intel Xeon)"}, {"method": "r²SCAN, corrected for spin–orbit coupling", "program": "our DFT code", "structure_from": "r²SCAN", "spin_orbit_shift_from": {"formation energy": "r²SCAN+SOC in our DFT code", "cohesive energy": "r²SCAN+SOC in our DFT code"}, "values": {"formation energy": -0.454, "cohesive energy": 4.12}, "minus_measured": {"formation energy": -0.073, "cohesive energy": -0.13}, "vCPU_hours": 0.021, "longest_run": "Our DFT code, r²SCAN+SOC single point with band energies (3 atoms, 144 k-points, bands at 13 k-points): 19 s on 4 vCPUs (Intel Xeon)"}], "hybrid functionals": [{"method": "B3LYP", "program": "our DFT code", "caution": "Some of these results are doubtful; see the notes after them.", "values": {"formation energy": -0.431}, "minus_measured": {"formation energy": -0.05}, "volume_above_measured_percent": 91.8, "vCPU_hours": 2.4, "longest_run": "Our DFT code, B3LYP relaxation (3 atoms, 108 k-points, 28 steps): 8.2 min on 16 vCPUs (Intel Xeon)", "notes_on_the_results": {"notes": ["Its formation energy is from fcc Pt (space group Fm-3m, ferromagnetic in the lowest state that our search found in B3LYP, unlike the real metal) and orthorhombic S₈ (space group Fddd)."]}}, {"method": "HSE06", "program": "our DFT code", "notes": ["Its formation energy is from fcc Pt (space group Fm-3m, ferromagnetic in the lowest state that our search found in HSE06, unlike the real metal; the moments lower it by about 40 meV per atom) and orthorhombic S₈ (space group Fddd)."], "caution": "Some of these results are doubtful; see the notes after them.", "values": {"formation energy": -0.449}, "minus_measured": {"formation energy": -0.068}, "volume_above_measured_percent": 28.1, "vCPU_hours": 0.76, "longest_run": "Our DFT code, HSE06 relaxation (3 atoms, 108 k-points, 10 steps): 55 s on 16 vCPUs (Intel Xeon)"}, {"method": "HSE06", "program": "VASP 6.6.1", "notes": ["Its formation energy is from fcc Pt (space group Fm-3m, ferromagnetic in the lowest state that our search found in HSE06, unlike the real metal; the moments lower it by about 40 meV per atom) and orthorhombic S₈ (space group Fddd)."], "caution": "Some of these results are doubtful; see the notes after them.", "values": {"formation energy": -0.446}, "minus_measured": {"formation energy": -0.065}, "volume_above_measured_percent": 26.2}, {"method": "HSE06+D3", "program": "our DFT code", "values": {"formation energy": -0.425}, "minus_measured": {"formation energy": -0.044}, "volume_above_measured_percent": -5.9, "vCPU_hours": 0.97, "longest_run": "Our DFT code, r²SCAN+rVV10 relaxation (3 atoms, 240 k-points, 10 steps): 56 s on 4 vCPUs (Intel Xeon)", "notes_on_the_results": {"notes": ["Its formation energy is from fcc Pt (space group Fm-3m, ferromagnetic in the lowest state that our search found in HSE06+D3, unlike the real metal; the moments lower it by about 40 meV per atom) and orthorhombic S₈ (space group Fddd)."]}}, {"method": "HSEsol", "program": "our DFT code", "values": {"formation energy": -0.483}, "minus_measured": {"formation energy": -0.102}, "volume_above_measured_percent": 9.0, "vCPU_hours": 0.61, "longest_run": "Our DFT code, HSEsol relaxation (3 atoms, 108 k-points, 7 steps): 81 s on 16 vCPUs (Intel Xeon)", "notes_on_the_results": {"notes": ["Its formation energy is from fcc Pt (space group Fm-3m, ferromagnetic in the lowest state that our search found in HSEsol, unlike the real metal) and orthorhombic S₈ (space group Fddd)."]}}, {"method": "PBE0", "program": "our DFT code", "caution": "Some of these results are doubtful; see the notes after them.", "values": {"formation energy": -0.459}, "minus_measured": {"formation energy": -0.078}, "volume_above_measured_percent": 28.6, "vCPU_hours": 0.4, "longest_run": "Our DFT code, PBE0 relaxation (3 atoms, 108 k-points, 10 steps): 50 s on 16 vCPUs (Intel Xeon)", "notes_on_the_results": {"notes": ["Its formation energy is from fcc Pt (space group Fm-3m, ferromagnetic in the lowest state that our search found in PBE0, unlike the real metal) and orthorhombic S₈ (space group Fddd)."]}}, {"method": "r²SCANh", "program": "our DFT code", "values": {"formation energy": -0.472}, "minus_measured": {"formation energy": -0.091}, "volume_above_measured_percent": 13.8, "vCPU_hours": 0.97, "longest_run": "Our DFT code, r²SCANh relaxation (3 atoms, 108 k-points, 7 steps): 1.7 min on 16 vCPUs (Intel Xeon)", "notes_on_the_results": {"notes": ["Its formation energy is from fcc Pt (space group Fm-3m, ferromagnetic in the lowest state that our search found in r²SCANh, unlike the real metal) and orthorhombic S₈ (space group Fddd)."]}}, {"method": "HSE06, corrected for spin–orbit coupling", "program": "our DFT code", "structure_from": "HSE06", "spin_orbit_shift_from": {"formation energy": "r²SCAN+SOC in our DFT code"}, "notes": ["Its formation energy is from fcc Pt (space group Fm-3m, ferromagnetic in the lowest state that our search found in HSE06, unlike the real metal; the moments lower it by about 40 meV per atom) and orthorhombic S₈ (space group Fddd)."], "caution": "Some of these results are doubtful; see the notes after them.", "values": {"formation energy": -0.453}, "minus_measured": {"formation energy": -0.072}, "vCPU_hours": 0.12, "longest_run": "Our DFT code, HSE06+SOC single point with band energies (3 atoms, 75 k-points, bands at 4 k-points): 24 s on 16 vCPUs (Intel Xeon)"}], "the RPA": [{"method": "RPA", "program": "VASP 6.6.1", "structure_from": "r²SCAN+rVV10", "uncertainty_of_the_calculation": {"formation energy": 0.03, "cohesive energy": 0.1}, "notes": ["The RPA's orbitals, r²SCAN's and not PBEsol's, were chosen here partly because they matched measured energies and volumes slightly better, in tests that may have included this crystal."], "values": {"formation energy": -0.36, "cohesive energy": 4.05}, "minus_measured": {"formation energy": 0.02, "cohesive energy": -0.2}}], "quantum Monte Carlo and coupled clusters": [{"method": "AFQMC", "program": "Our DFT code; VASP 6.6.1", "structure_from": "r²SCAN+rVV10", "uncertainty_of_the_calculation": {"cohesive energy": 0.12}, "notes": ["Our DFT code calculated the energy by auxiliary-field quantum Monte Carlo (AFQMC) for the structure that r²SCAN+rVV10 relaxed, in a supercell of 9 atoms at one k-point, with a basis made from PBEsol's orbitals. VASP carried it to the infinite crystal by the random-phase approximation (RPA) on Hartree–Fock orbitals."], "values": {"cohesive energy": 4.38}, "minus_measured": {"cohesive energy": 0.13}}, {"method": "diffusion Monte Carlo", "program": "QMCPACK 4.4.0; Quantum ESPRESSO 7.5", "structure_from": "r²SCAN+rVV10", "uncertainty_of_the_calculation": {"cohesive energy": 0.09}, "notes": ["In our tests, compounds of Nb, Mo, Rh, Pd, W and Pt were bound too weakly, by up to 1.5 eV for each such atom, so the cohesive energy of PtS₂ may be up to 0.50 eV per atom too low, beyond its error.", "Spin–orbit coupling, which is left out, lowers the free atoms by about 0.19 eV per atom, by measured or calculated levels, so the cohesive energy of PtS₂ is too high by up to about that much, here and in a functional alike."], "values": {"cohesive energy": 4.1}, "minus_measured": {"cohesive energy": -0.15}}]}, "without_a_value": [{"methods": ["AM05 in VASP"], "why": "It gave no result. The electrons did not reach self-consistency."}], "notes_on_the_results": {"notes_on_several_methods": [{"methods": ["BLYP", "PBE", "revPBE", "RPBE", "revTPSS", "B3LYP", "HSE06", "PBE0", "HSE06, corrected for spin–orbit coupling"], "note": "Its relaxation moved far from the starting structure, so its bonding may differ from the real crystal's."}, {"methods": ["BLYP", "PBE", "revPBE", "RPBE", "revTPSS", "B3LYP", "HSE06", "PBE0", "HSE06, corrected for spin–orbit coupling"], "note": "Its layers, chains or molecules are all but unbound in this functional, so its volume probably depends on where the relaxation stopped."}]}}